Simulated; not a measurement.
{"formula": "SrSiO3", "space_group": "C2/c", "property": "formation and cohesive energy", "units": {"formation energy": "eV per atom", "cohesive energy": "eV per atom"}, "notes": ["A measured enthalpy of formation is usually for about 298 K, and from the elements in their standard states. It includes zero-point motion and the heat that the compound and its elements take up from 0 K, which a calculated formation energy leaves out.", "The measured volume is a single paper's, mostly at room temperature, and other papers' can differ from it by 1 or 2%.", "The starting structure is a measured one from the Crystallography Open Database, with 30 atoms in the primitive cell.", "A method without structure_from relaxed the crystal itself. Its time sums all of its runs on this crystal, with any search of magnetic orders. A method with structure_from starts from that ground state, whose runs its time leaves out, and so does one with relaxed_again_from, which then relaxes the crystal by its own method. Runs on elements and free atoms, which many crystals share, are mostly left out too. Machines differ, so like runs' times can differ severalfold. K-points are counted before symmetry."], "measured": [{"quantity": "enthalpy of formation", "value": -3.386, "conditions": "at room temperature, taken here to be of the form with space group C2/c", "source": "quoted by Friedrich et al., arXiv:1811.08952, 2018"}, {"quantity": "cohesive energy", "value": 6.2, "conditions": "as an enthalpy, which we made from the first enthalpy of formation above and the elements' measured enthalpies of atomisation at 298 K", "source": "for the elements, McBride et al., NASA Glenn Coefficients for Calculating Thermodynamic Properties of Individual Species, 2002; Cox et al., CODATA Key Values for Thermodynamics, 1989", "remark": "Vibrations, and the free atoms' spin–orbit coupling, usually put such a value below the cohesive energy that is calculated without them, most of all with light or with heavy elements."}], "calculated": {"learned potentials": [{"method": "MACE-MPA-0 (a learned potential that was trained on PBE), at its own relaxed structure and not DFT's", "program": "UPET 0.3.1; MACE 0.3.16; ASE 3.30", "values": {"formation energy": -2.975}, "minus_measured": {"formation energy": 0.411}, "vCPU_hours": 0.95, "longest_run": "The learned potentials MACE-MPA-0, PET-MAD, PET-OMat and PET-OMATPES, relaxation in each (84 atoms): 2.1 min on 4 vCPUs (Intel Xeon)", "time_is_shared_with": ["PET-MAD", "PET-OMATPES", "PET-OMat"]}, {"method": "PET-MAD (a learned potential that was trained on r²SCAN), at its own relaxed structure and not DFT's", "program": "UPET 0.3.1; MACE 0.3.16; ASE 3.30", "values": {"formation energy": -3.284}, "minus_measured": {"formation energy": 0.102}, "vCPU_hours": 0.95, "longest_run": "The learned potentials MACE-MPA-0, PET-MAD, PET-OMat and PET-OMATPES, relaxation in each (84 atoms): 2.1 min on 4 vCPUs (Intel Xeon)", "time_is_shared_with": ["PET-OMATPES", "PET-OMat", "MACE-MPA-0"]}, {"method": "PET-OMat (a learned potential that was trained on PBE), at its own relaxed structure and not DFT's", "program": "UPET 0.3.1; MACE 0.3.16; ASE 3.30", "values": {"formation energy": -3.019}, "minus_measured": {"formation energy": 0.367}, "vCPU_hours": 0.95, "longest_run": "The learned potentials MACE-MPA-0, PET-MAD, PET-OMat and PET-OMATPES, relaxation in each (84 atoms): 2.1 min on 4 vCPUs (Intel Xeon)", "time_is_shared_with": ["PET-MAD", "PET-OMATPES", "MACE-MPA-0"]}, {"method": "PET-OMATPES (a learned potential that was trained on r²SCAN), at its own relaxed structure and not DFT's", "program": "UPET 0.3.1; MACE 0.3.16; ASE 3.30", "values": {"formation energy": -3.254}, "minus_measured": {"formation energy": 0.132}, "vCPU_hours": 0.95, "longest_run": "The learned potentials MACE-MPA-0, PET-MAD, PET-OMat and PET-OMATPES, relaxation in each (84 atoms): 2.1 min on 4 vCPUs (Intel Xeon)", "time_is_shared_with": ["PET-MAD", "PET-OMat", "MACE-MPA-0"]}], "the local density approximation": [{"method": "LDA", "program": "our DFT code", "notes": ["Its PAW files were made for PBE, and in tests two programs' LDA formation energies typically differed by 0.01 eV per atom, and by 0.02 in oxides."], "values": {"formation energy": -3.355}, "minus_measured": {"formation energy": 0.031}, "volume_above_measured_percent": -4.5, "vCPU_hours": 0.14, "longest_run": "Our DFT code, LDA single point (30 atoms, 24 k-points, spin-polarised): 18 s on 4 vCPUs (AMD EPYC)"}], "GGAs": [{"method": "BLYP", "program": "our DFT code", "values": {"formation energy": -3.127}, "minus_measured": {"formation energy": 0.259}, "volume_above_measured_percent": 5.9, "vCPU_hours": 0.18, "longest_run": "Our DFT code, BLYP single point (30 atoms, 24 k-points, spin-polarised): 19 s on 4 vCPUs (AMD EPYC)"}, {"method": "PBE", "program": "VASP 6.6.1", "values": {"formation energy": -3.009}, "minus_measured": {"formation energy": 0.377}, "volume_above_measured_percent": 3.3}, {"method": "PBE", "program": "our DFT code", "values": {"formation energy": -3.012}, "minus_measured": {"formation energy": 0.374}, "volume_above_measured_percent": 3.2, "vCPU_hours": 0.17, "longest_run": "Our DFT code, PBE single point (30 atoms, 24 k-points, spin-polarised): 20 s on 4 vCPUs (AMD EPYC)"}, {"method": "PBEsol", "program": "our DFT code", "values": {"formation energy": -3.088}, "minus_measured": {"formation energy": 0.298}, "volume_above_measured_percent": -0.8, "vCPU_hours": 0.18, "longest_run": "Our DFT code, PBEsol single point (30 atoms, 24 k-points, spin-polarised): 17 s on 4 vCPUs (AMD EPYC)"}, {"method": "PBEsol", "program": "VASP 6.6.1", "values": {"formation energy": -3.087}, "minus_measured": {"formation energy": 0.299}, "volume_above_measured_percent": -0.6}, {"method": "revPBE", "program": "our DFT code", "values": {"formation energy": -2.872}, "minus_measured": {"formation energy": 0.514}, "volume_above_measured_percent": 6.3, "vCPU_hours": 0.19, "longest_run": "Our DFT code, revPBE single point with band energies (30 atoms, 24 k-points, bands at 16 k-points): 20 s on 4 vCPUs (AMD EPYC)", "notes_on_the_results": {"notes": ["Its formation energy is from fcc Sr (space group Fm-3m, ferromagnetic in revPBE, unlike the real metal), Si (space group Fd-3m) and O₂ molecules."]}}, {"method": "RPBE", "program": "our DFT code", "values": {"formation energy": -2.862}, "minus_measured": {"formation energy": 0.524}, "volume_above_measured_percent": 7.3, "vCPU_hours": 0.17, "longest_run": "Our DFT code, RPBE single point (30 atoms, 24 k-points, spin-polarised): 20 s on 4 vCPUs (AMD EPYC)", "notes_on_the_results": {"notes": ["Its formation energy is from fcc Sr (space group Fm-3m, ferromagnetic in RPBE, unlike the real metal), Si (space group Fd-3m) and O₂ molecules."]}}], "GGAs with dispersion forces": [{"method": "BEEF-vdW", "program": "VASP 6.6.1", "values": {"formation energy": -3.069}, "minus_measured": {"formation energy": 0.317}, "volume_above_measured_percent": 4.3}, {"method": "optB86b-vdW", "program": "VASP 6.6.1", "values": {"formation energy": -3.167}, "minus_measured": {"formation energy": 0.219}, "volume_above_measured_percent": 0.4}, {"method": "optB88-vdW", "program": "VASP 6.6.1", "values": {"formation energy": -3.241}, "minus_measured": {"formation energy": 0.145}, "volume_above_measured_percent": 0.9}, {"method": "PBE+D3", "program": "our DFT code", "values": {"formation energy": -3.083}, "minus_measured": {"formation energy": 0.303}, "volume_above_measured_percent": 0.5, "vCPU_hours": 0.18, "longest_run": "Our DFT code, PBE+D3 single point (30 atoms, 24 k-points, spin-polarised): 20 s on 4 vCPUs (AMD EPYC)"}, {"method": "rev-vdW-DF2", "program": "VASP 6.6.1", "values": {"formation energy": -3.158}, "minus_measured": {"formation energy": 0.228}, "volume_above_measured_percent": 0.7}, {"method": "revPBE+D3", "program": "our DFT code", "values": {"formation energy": -3.005}, "minus_measured": {"formation energy": 0.381}, "volume_above_measured_percent": 1.0, "vCPU_hours": 0.19, "longest_run": "Our DFT code, revPBE+D3 single point (30 atoms, 24 k-points, spin-polarised): 20 s on 4 vCPUs (AMD EPYC)"}, {"method": "rVV10", "program": "VASP 6.6.1", "values": {"formation energy": -3.155}, "minus_measured": {"formation energy": 0.231}, "volume_above_measured_percent": 2.0}, {"method": "vdW-DF-cx", "program": "VASP 6.6.1", "values": {"formation energy": -3.117}, "minus_measured": {"formation energy": 0.269}, "volume_above_measured_percent": 0.0}, {"method": "vdW-DF2", "program": "VASP 6.6.1", "values": {"formation energy": -3.258}, "minus_measured": {"formation energy": 0.128}, "volume_above_measured_percent": 5.7}, {"method": "vdW-DF3-opt2", "program": "VASP 6.6.1", "values": {"formation energy": -3.19}, "minus_measured": {"formation energy": 0.196}, "volume_above_measured_percent": 0.0}, {"method": "BEEF-vdW, with its ensemble's spread", "program": "VASP 6.6.1", "relaxed_again_from": "r²SCAN", "uncertainty_of_the_calculation": {"formation energy": 0.25}, "values": {"formation energy": -3.069}, "minus_measured": {"formation energy": 0.317}}], "meta-GGAs": [{"method": "LAK", "program": "VASP 6.6.1", "values": {"formation energy": -3.264}, "minus_measured": {"formation energy": 0.122}, "volume_above_measured_percent": 1.3}, {"method": "MS2", "program": "VASP 6.6.1", "values": {"formation energy": -3.068}, "minus_measured": {"formation energy": 0.318}, "volume_above_measured_percent": 0.1}, {"method": "revTPSS", "program": "VASP 6.6.1", "notes": ["In our tests this functional took one or more elements, which it isn't run on, to energies that seem too low by over 0.1 eV per atom. A compound could do the same."], "values": {"formation energy": -3.069}, "minus_measured": {"formation energy": 0.317}, "volume_above_measured_percent": 1.5}, {"method": "r²SCAN", "program": "our DFT code", "values": {"formation energy": -3.271, "cohesive energy": 6.27}, "minus_measured": {"formation energy": 0.115, "cohesive energy": 0.07}, "volume_above_measured_percent": 0.2, "vCPU_hours": 0.14, "longest_run": "Our DFT code, r²SCAN single point with band energies (30 atoms, 24 k-points, bands at 52 k-points): 36 s on 4 vCPUs (Intel Xeon 6975P-C)", "notes_on_the_results": {"notes": ["Its formation energy is from fcc Sr (space group Fm-3m, ferromagnetic in r²SCAN, unlike the real metal; the moments lower it by about 8 meV per atom), Si (space group Fd-3m) and O₂ molecules."]}}, {"method": "r²SCAN", "program": "VASP 6.6.1", "values": {"formation energy": -3.271, "cohesive energy": 6.25}, "minus_measured": {"formation energy": 0.115, "cohesive energy": 0.05}, "volume_above_measured_percent": 0.2, "notes_on_the_results": {"notes": ["Its formation energy is from fcc Sr (space group Fm-3m, ferromagnetic in r²SCAN, unlike the real metal; the moments lower it by about 8 meV per atom), Si (space group Fd-3m) and O₂ molecules."]}}, {"method": "r²SCAN", "program": "ABINIT 10.8.3", "notes": ["With this program's PAW files, the formation energies of some oxides, nitrides and fluorides lay 0.04 to 0.07 eV per atom from another program's in tests."], "values": {"formation energy": -3.291}, "minus_measured": {"formation energy": 0.095}, "volume_above_measured_percent": -0.1, "notes_on_the_results": {"notes": ["Its formation energy is from fcc Sr (space group Fm-3m, ferromagnetic in r²SCAN, unlike the real metal; the moments lower it by about 8 meV per atom), Si (space group Fd-3m) and O₂ molecules."]}}, {"method": "r²SCAN+D3", "program": "our DFT code", "values": {"formation energy": -3.308}, "minus_measured": {"formation energy": 0.078}, "volume_above_measured_percent": -1.0, "vCPU_hours": 0.22, "longest_run": "Our DFT code, r²SCAN+D3 single point with band energies (30 atoms, 24 k-points, bands at 52 k-points): 15 s on 16 vCPUs (AMD EPYC)", "notes_on_the_results": {"notes": ["Its formation energy is from fcc Sr (space group Fm-3m, ferromagnetic in r²SCAN+D3, unlike the real metal; the moments lower it by about 8 meV per atom), Si (space group Fd-3m) and O₂ molecules."]}}, {"method": "r²SCAN+D4", "program": "our DFT code", "values": {"formation energy": -3.302}, "minus_measured": {"formation energy": 0.084}, "volume_above_measured_percent": -0.6, "vCPU_hours": 0.21, "longest_run": "Our DFT code, r²SCAN+D4 single point with band energies (30 atoms, 24 k-points, bands at 52 k-points): 14 s on 16 vCPUs (Intel Xeon)", "notes_on_the_results": {"notes": ["Its formation energy is from fcc Sr (space group Fm-3m, ferromagnetic in r²SCAN+D4, unlike the real metal; the moments lower it by about 8 meV per atom), Si (space group Fd-3m) and O₂ molecules."]}}, {"method": "r²SCAN+rVV10", "program": "our DFT code", "values": {"formation energy": -3.313, "cohesive energy": 6.37}, "minus_measured": {"formation energy": 0.073, "cohesive energy": 0.17}, "volume_above_measured_percent": -1.0, "vCPU_hours": 0.24, "longest_run": "Our DFT code, r²SCAN+rVV10 single point (30 atoms, 96 k-points): 41 s on 4 vCPUs (AMD EPYC)", "notes_on_the_results": {"notes": ["Its formation energy is from fcc Sr (space group Fm-3m, ferromagnetic in r²SCAN+rVV10, unlike the real metal; the moments lower it by about 8 meV per atom), Si (space group Fd-3m) and O₂ molecules."]}}, {"method": "SCAN", "program": "VASP 6.6.1", "values": {"formation energy": -3.28}, "minus_measured": {"formation energy": 0.106}, "volume_above_measured_percent": -0.9, "notes_on_the_results": {"notes": ["Its formation energy is from fcc Sr (space group Fm-3m, ferromagnetic in SCAN, unlike the real metal), Si (space group Fd-3m) and O₂ molecules."]}}], "hybrid functionals": [{"method": "B3LYP", "program": "our DFT code", "values": {"formation energy": -3.276}, "minus_measured": {"formation energy": 0.11}, "volume_above_measured_percent": 3.0, "vCPU_hours": 0.7, "longest_run": "Our DFT code, B3LYP relaxation (30 atoms, 15 k-points, 5 steps): 44 s on 16 vCPUs (AMD EPYC)"}, {"method": "HSE06", "program": "our DFT code", "values": {"formation energy": -3.132}, "minus_measured": {"formation energy": 0.254}, "volume_above_measured_percent": 0.7, "vCPU_hours": 0.46, "longest_run": "Our DFT code, HSE06 relaxation (30 atoms, 15 k-points, 5 steps): 45 s on 16 vCPUs (Intel Xeon)", "notes_on_the_results": {"notes": ["Its formation energy is from fcc Sr (space group Fm-3m, ferromagnetic in the lowest state that our search found in HSE06, unlike the real metal; the moments lower it by about 5 meV per atom), Si (space group Fd-3m) and O₂ molecules."]}}, {"method": "HSE06", "program": "VASP 6.6.1", "values": {"formation energy": -3.133}, "minus_measured": {"formation energy": 0.253}, "volume_above_measured_percent": 0.7}, {"method": "HSE06+D3", "program": "our DFT code", "values": {"formation energy": -3.215}, "minus_measured": {"formation energy": 0.171}, "volume_above_measured_percent": -2.5, "vCPU_hours": 0.55, "longest_run": "Our DFT code, r²SCAN+rVV10 single point (30 atoms, 96 k-points): 41 s on 4 vCPUs (AMD EPYC)", "notes_on_the_results": {"notes": ["Its formation energy is from fcc Sr (space group Fm-3m, ferromagnetic in the lowest state that our search found in HSE06+D3, unlike the real metal; the moments lower it by about 5 meV per atom), Si (space group Fd-3m) and O₂ molecules."]}}, {"method": "HSEsol", "program": "our DFT code", "values": {"formation energy": -3.21}, "minus_measured": {"formation energy": 0.176}, "volume_above_measured_percent": -2.2, "vCPU_hours": 2.0, "longest_run": "Our DFT code, HSEsol relaxation (30 atoms, 15 k-points, 5 steps): 5.3 min on 16 vCPUs (AMD EPYC)", "notes_on_the_results": {"notes": ["Its formation energy is from fcc Sr (space group Fm-3m, ferromagnetic in the lowest state that our search found in HSEsol, unlike the real metal), Si (space group Fd-3m) and O₂ molecules."]}}, {"method": "PBE0", "program": "our DFT code", "values": {"formation energy": -3.146}, "minus_measured": {"formation energy": 0.24}, "volume_above_measured_percent": 0.6, "vCPU_hours": 0.49, "H100_GPU_hours": 0.00086, "longest_run": "Our DFT code, PBE0 relaxation (30 atoms, 15 k-points, 5 steps): 42 s on 16 vCPUs (AMD EPYC)"}, {"method": "r²SCAN0", "program": "our DFT code", "values": {"formation energy": -3.32}, "minus_measured": {"formation energy": 0.066}, "volume_above_measured_percent": -1.0, "vCPU_hours": 0.54, "H100_GPU_hours": 0.00092, "longest_run": "Our DFT code, r²SCAN0 relaxation (30 atoms, 15 k-points, 5 steps): 67 s on 16 vCPUs (Intel Xeon 6975P-C)", "notes_on_the_results": {"notes": ["Its formation energy is from fcc Sr (space group Fm-3m, ferromagnetic in the lowest state that our search found in r²SCAN0, unlike the real metal), Si (space group Fd-3m) and O₂ molecules."]}}, {"method": "r²SCANh", "program": "our DFT code", "values": {"formation energy": -3.292}, "minus_measured": {"formation energy": 0.094}, "volume_above_measured_percent": -0.3, "vCPU_hours": 0.51, "longest_run": "Our DFT code, r²SCANh relaxation (30 atoms, 15 k-points, 5 steps): 47 s on 16 vCPUs (AMD EPYC)", "notes_on_the_results": {"notes": ["Its formation energy is from fcc Sr (space group Fm-3m, ferromagnetic in the lowest state that our search found in r²SCANh, unlike the real metal; the moments lower it by about 15 meV per atom), Si (space group Fd-3m) and O₂ molecules."]}}], "the RPA": [{"method": "RPA", "program": "VASP 6.6.1", "structure_from": "r²SCAN", "uncertainty_of_the_calculation": {"formation energy": 0.03, "cohesive energy": 0.05}, "notes": ["The RPA's orbitals, r²SCAN's and not PBEsol's, were chosen here partly because they matched measured energies and volumes slightly better, in tests that may have included this crystal."], "values": {"formation energy": -3.32, "cohesive energy": 5.99}, "minus_measured": {"formation energy": 0.07, "cohesive energy": -0.21}}], "quantum Monte Carlo and coupled clusters": [{"method": "diffusion Monte Carlo", "program": "QMCPACK 4.4.0; Quantum ESPRESSO 7.5", "structure_from": "r²SCAN", "uncertainty_of_the_calculation": {"cohesive energy": 0.08}, "values": {"cohesive energy": 6.28}, "minus_measured": {"cohesive energy": 0.08}}]}, "without_a_value": [{"methods": ["AM05 in VASP"], "why": "It ran, and gave no value of this that we count. Its report says: Elemental O couldn't be calculated in AM05, so there is no formation energy."}, {"methods": ["r²SCAN-L in VASP"], "why": "Our set-up doesn't run it."}, {"methods": ["OFR2 in VASP"], "why": "Our set-up doesn't run it."}, {"methods": ["AFQMC on cohesion, on r²SCAN in our DFT code"], "why": "Our set-up doesn't run it: Its cell has over 96 electrons to be walked, which is too many for the memory that a run is given here, in the larger basis that a cohesive energy needs."}]}